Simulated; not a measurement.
{"formula": "AlTi4N3", "space_group": "P6_3/mmc", "property": "cell", "units": {"volume": "Å³ per atom", "a": "Å", "c": "Å"}, "notes": ["The measured volume is a single paper's, mostly at room temperature, and other papers' can differ from it by 1 or 2%.", "A calculated cell leaves out zero-point and thermal expansion, unless its method names them.", "The starting structure is a measured one from the Crystallography Open Database, with 16 atoms in the primitive cell.", "A method without structure_from relaxed the crystal itself. Its time sums all of its runs on this crystal, with any search of magnetic orders. A method with structure_from starts from that ground state, whose runs its time leaves out, and so does one with relaxed_again_from, which then relaxes the crystal by its own method. Runs on elements and free atoms, which many crystals share, are mostly left out too. Machines differ, so like runs' times can differ severalfold. K-points are counted before symmetry."], "measured": [{"quantity": "volume", "value": 11.33, "conditions": "at an unlisted temperature", "source": "Rawn et al., Materials Research Bulletin 35, 1785, 2000; COD 1526338"}, {"quantity": "a", "value": 2.991, "conditions": "at an unlisted temperature", "source": "Rawn et al., Materials Research Bulletin 35, 1785, 2000; COD 1526338"}, {"quantity": "c", "value": 23.396, "conditions": "at an unlisted temperature", "source": "Rawn et al., Materials Research Bulletin 35, 1785, 2000; COD 1526338"}], "calculated": {"the local density approximation": [{"method": "LDA", "program": "our DFT code", "values": {"volume": 10.79, "a": 2.939, "c": 23.063}, "minus_measured": {"volume": -0.54, "a": -0.052, "c": -0.333}, "volume_above_measured_percent": -4.8, "vCPU_hours": 0.24, "longest_run": "Our DFT code, LDA relaxation (16 atoms, 338 k-points, 7 steps): 18 s on 16 vCPUs (AMD EPYC)"}], "GGAs": [{"method": "AM05", "program": "VASP 6.6.1", "values": {"volume": 11.02, "a": 2.958, "c": 23.274}, "minus_measured": {"volume": -0.31, "a": -0.033, "c": -0.122}, "volume_above_measured_percent": -2.7}, {"method": "BLYP", "program": "our DFT code", "values": {"volume": 11.74, "a": 3.03, "c": 23.637}, "minus_measured": {"volume": 0.41, "a": 0.039, "c": 0.241}, "volume_above_measured_percent": 3.7, "vCPU_hours": 0.22, "longest_run": "Our DFT code, BLYP relaxation (16 atoms, 294 k-points, 6 steps): 44 s on 4 vCPUs (AMD EPYC)"}, {"method": "PBE", "program": "our DFT code", "values": {"volume": 11.38, "a": 2.993, "c": 23.47}, "minus_measured": {"volume": 0.05, "a": 0.002, "c": 0.074}, "volume_above_measured_percent": 0.4, "vCPU_hours": 0.21, "longest_run": "Our DFT code, PBE relaxation (16 atoms, 294 k-points, 6 steps): 42 s on 4 vCPUs (AMD EPYC)"}, {"method": "PBEsol", "program": "our DFT code", "values": {"volume": 11.05, "a": 2.963, "c": 23.261}, "minus_measured": {"volume": -0.28, "a": -0.028, "c": -0.135}, "volume_above_measured_percent": -2.5, "vCPU_hours": 0.26, "longest_run": "Our DFT code, PBEsol relaxation (16 atoms, 294 k-points, 6 steps): 96 s on 4 vCPUs (Intel Xeon)"}, {"method": "revPBE", "program": "our DFT code", "values": {"volume": 11.54, "a": 3.007, "c": 23.588}, "minus_measured": {"volume": 0.21, "a": 0.016, "c": 0.192}, "volume_above_measured_percent": 1.9, "vCPU_hours": 0.22, "longest_run": "Our DFT code, revPBE relaxation (16 atoms, 294 k-points, 6 steps): 42 s on 4 vCPUs (AMD EPYC)"}, {"method": "RPBE", "program": "our DFT code", "values": {"volume": 11.6, "a": 3.012, "c": 23.63}, "minus_measured": {"volume": 0.27, "a": 0.021, "c": 0.234}, "volume_above_measured_percent": 2.4, "vCPU_hours": 0.22, "longest_run": "Our DFT code, RPBE relaxation (16 atoms, 294 k-points, 6 steps): 40 s on 4 vCPUs (AMD EPYC)"}, {"method": "PBEsol, at 300 K with vibrations, on the crystal relaxed again in that", "program": "Our DFT code; the learned potential PET-OMAD; the learned potential PET-MAD; the learned potential PET-OMat", "relaxed_again_from": "r²SCAN", "calculation": "quasi-harmonic phonons", "notes": ["Learned potentials only chose its wavevectors and screened its stability."], "values": {"volume": 11.17}, "details": {"volume": "and 11.05 without them"}, "minus_measured": {"volume": -0.16}, "vCPU_hours": 2.3, "longest_run": "Our DFT code, PBEsol relaxation (16 atoms, 294 k-points, 6 steps): 38 s on 4 vCPUs (AMD EPYC)"}], "GGAs with dispersion forces": [{"method": "BEEF-vdW", "program": "VASP 6.6.1", "values": {"volume": 11.39, "a": 2.993, "c": 23.486}, "minus_measured": {"volume": 0.06, "a": 0.002, "c": 0.09}, "volume_above_measured_percent": 0.5}, {"method": "optB86b-vdW", "program": "VASP 6.6.1", "values": {"volume": 11.21, "a": 2.977, "c": 23.363}, "minus_measured": {"volume": -0.12, "a": -0.014, "c": -0.033}, "volume_above_measured_percent": -1.0}, {"method": "optB88-vdW", "program": "VASP 6.6.1", "values": {"volume": 11.33, "a": 2.991, "c": 23.409}, "minus_measured": {"volume": 0.0, "a": 0.0, "c": 0.013}, "volume_above_measured_percent": 0.0}, {"method": "PBE+D3", "program": "our DFT code", "values": {"volume": 11.01, "a": 2.96, "c": 23.202}, "minus_measured": {"volume": -0.32, "a": -0.031, "c": -0.194}, "volume_above_measured_percent": -2.9, "vCPU_hours": 0.26, "longest_run": "Our DFT code, PBE+D3 single point (16 atoms, 288 k-points, spin-polarised, light settings): 47 s on 4 vCPUs (Intel Xeon)"}, {"method": "rev-vdW-DF2", "program": "VASP 6.6.1", "values": {"volume": 11.22, "a": 2.979, "c": 23.364}, "minus_measured": {"volume": -0.11, "a": -0.012, "c": -0.032}, "volume_above_measured_percent": -0.9}, {"method": "revPBE+D3", "program": "our DFT code", "values": {"volume": 10.82, "a": 2.943, "c": 23.076}, "minus_measured": {"volume": -0.51, "a": -0.048, "c": -0.32}, "volume_above_measured_percent": -4.5, "vCPU_hours": 0.28, "longest_run": "Our DFT code, revPBE+D3 relaxation (16 atoms, 294 k-points, 6 steps): 1.7 min on 4 vCPUs (Intel Xeon)"}, {"method": "rVV10", "program": "VASP 6.6.1", "values": {"volume": 11.53, "a": 3.008, "c": 23.541}, "minus_measured": {"volume": 0.2, "a": 0.017, "c": 0.145}, "volume_above_measured_percent": 1.8}, {"method": "vdW-DF-cx", "program": "VASP 6.6.1", "values": {"volume": 11.12, "a": 2.968, "c": 23.322}, "minus_measured": {"volume": -0.21, "a": -0.023, "c": -0.074}, "volume_above_measured_percent": -1.8}, {"method": "vdW-DF2", "program": "VASP 6.6.1", "values": {"volume": 11.93, "a": 3.047, "c": 23.745}, "minus_measured": {"volume": 0.6, "a": 0.056, "c": 0.349}, "volume_above_measured_percent": 5.3}, {"method": "vdW-DF3-opt2", "program": "VASP 6.6.1", "values": {"volume": 11.18, "a": 2.975, "c": 23.335}, "minus_measured": {"volume": -0.15, "a": -0.016, "c": -0.061}, "volume_above_measured_percent": -1.3}], "meta-GGAs": [{"method": "LAK", "program": "VASP 6.6.1", "values": {"volume": 11.47, "a": 2.999, "c": 23.572}, "minus_measured": {"volume": 0.14, "a": 0.008, "c": 0.176}, "volume_above_measured_percent": 1.3}, {"method": "MS2", "program": "VASP 6.6.1", "values": {"volume": 11.19, "a": 2.976, "c": 23.344}, "minus_measured": {"volume": -0.14, "a": -0.015, "c": -0.052}, "volume_above_measured_percent": -1.2}, {"method": "OFR2", "program": "VASP 6.6.1", "values": {"volume": 11.13, "a": 2.969, "c": 23.327}, "minus_measured": {"volume": -0.2, "a": -0.022, "c": -0.069}, "volume_above_measured_percent": -1.8}, {"method": "revTPSS", "program": "VASP 6.6.1", "values": {"volume": 11.22, "a": 2.977, "c": 23.385}, "minus_measured": {"volume": -0.11, "a": -0.014, "c": -0.011}, "volume_above_measured_percent": -1.0}, {"method": "r²SCAN", "program": "our DFT code", "values": {"volume": 11.25, "a": 2.98, "c": 23.405}, "minus_measured": {"volume": -0.08, "a": -0.011, "c": 0.009}, "volume_above_measured_percent": -0.7, "vCPU_hours": 0.34, "longest_run": "Our DFT code, r²SCAN single point (16 atoms, 288 k-points, spin-polarised, light settings): 38 s on 4 vCPUs (AMD EPYC)"}, {"method": "r²SCAN", "program": "VASP 6.6.1", "values": {"volume": 11.24, "a": 2.978, "c": 23.415}, "minus_measured": {"volume": -0.09, "a": -0.013, "c": 0.019}, "volume_above_measured_percent": -0.8}, {"method": "r²SCAN+D3", "program": "our DFT code", "values": {"volume": 11.08, "a": 2.966, "c": 23.285}, "minus_measured": {"volume": -0.25, "a": -0.025, "c": -0.111}, "volume_above_measured_percent": -2.2, "vCPU_hours": 0.33, "longest_run": "Our DFT code, r²SCAN+D3 single point (16 atoms, 288 k-points, spin-polarised, light settings): 42 s on 4 vCPUs (AMD EPYC)"}, {"method": "r²SCAN+D4", "program": "our DFT code", "values": {"volume": 11.16, "a": 2.972, "c": 23.335}, "minus_measured": {"volume": -0.17, "a": -0.019, "c": -0.061}, "volume_above_measured_percent": -1.5, "vCPU_hours": 0.3, "longest_run": "Our DFT code, r²SCAN+D4 single point (16 atoms, 288 k-points, spin-polarised, light settings): 53 s on 4 vCPUs (Intel Xeon)"}, {"method": "r²SCAN+rVV10", "program": "our DFT code", "values": {"volume": 11.19, "a": 2.974, "c": 23.366}, "minus_measured": {"volume": -0.14, "a": -0.017, "c": -0.03}, "volume_above_measured_percent": -1.2, "vCPU_hours": 0.44, "longest_run": "Our DFT code, r²SCAN+rVV10 single point (16 atoms, 64 k-points, spin-polarised): 66 s on 4 vCPUs (Intel Xeon)"}, {"method": "r²SCAN-L", "program": "VASP 6.6.1", "values": {"volume": 11.24, "a": 2.981, "c": 23.384}, "minus_measured": {"volume": -0.09, "a": -0.01, "c": -0.012}, "volume_above_measured_percent": -0.7}, {"method": "SCAN", "program": "VASP 6.6.1", "values": {"volume": 11.19, "a": 2.976, "c": 23.347}, "minus_measured": {"volume": -0.14, "a": -0.015, "c": -0.049}, "volume_above_measured_percent": -1.2}, {"method": "r²SCAN, at 300 K with vibrations", "program": "Our DFT code; the learned potential PET-OMAD; the learned potential PET-MAD; the learned potential PET-OMat", "structure_from": "r²SCAN", "calculation": "quasi-harmonic phonons", "notes": ["Learned potentials only chose its wavevectors and screened its stability."], "values": {"volume": 11.37}, "details": {"volume": "and 11.25 without them"}, "minus_measured": {"volume": 0.04}, "vCPU_hours": 4.5, "longest_run": "Our DFT code, r²SCAN single point (32 atoms, 121 k-points): 64 s on 16 vCPUs (Intel Xeon)"}], "hybrid functionals": [{"method": "B3LYP", "program": "our DFT code", "values": {"volume": 11.37, "a": 2.996, "c": 23.398}, "minus_measured": {"volume": 0.04, "a": 0.005, "c": 0.002}, "volume_above_measured_percent": 0.3, "vCPU_hours": 4.6, "longest_run": "Our DFT code, B3LYP relaxation (16 atoms, 162 k-points, 5 steps): 4.8 min on 16 vCPUs (AMD EPYC)"}, {"method": "HSE06", "program": "our DFT code", "values": {"volume": 11.07, "a": 2.964, "c": 23.28}, "minus_measured": {"volume": -0.26, "a": -0.027, "c": -0.116}, "volume_above_measured_percent": -2.3, "vCPU_hours": 5.3, "longest_run": "Our DFT code, HSE06 relaxation (16 atoms, 162 k-points, 5 steps): 6.8 min on 16 vCPUs (Intel Xeon)"}, {"method": "HSE06+D3", "program": "our DFT code", "values": {"volume": 10.65, "a": 2.927, "c": 22.951}, "minus_measured": {"volume": -0.68, "a": -0.064, "c": -0.445}, "volume_above_measured_percent": -6.0, "vCPU_hours": 5.4, "longest_run": "Our DFT code, HSE06+D3 relaxation (16 atoms, 162 k-points, 6 steps): 7.2 min on 16 vCPUs (AMD EPYC)"}, {"method": "HSEsol", "program": "our DFT code", "values": {"volume": 10.86, "a": 2.946, "c": 23.134}, "minus_measured": {"volume": -0.47, "a": -0.045, "c": -0.262}, "volume_above_measured_percent": -4.1, "vCPU_hours": 5.1, "longest_run": "Our DFT code, HSEsol relaxation (16 atoms, 162 k-points, 6 steps): 7.8 min on 16 vCPUs (AMD EPYC)"}, {"method": "PBE0", "program": "our DFT code", "values": {"volume": 11.06, "a": 2.963, "c": 23.258}, "minus_measured": {"volume": -0.27, "a": -0.028, "c": -0.138}, "volume_above_measured_percent": -2.4, "vCPU_hours": 4.7, "longest_run": "Our DFT code, PBE0 relaxation (16 atoms, 162 k-points, 6 steps): 5.6 min on 16 vCPUs (AMD EPYC)"}, {"method": "r²SCAN0", "program": "our DFT code", "values": {"volume": 11.01, "a": 2.959, "c": 23.236}, "minus_measured": {"volume": -0.32, "a": -0.032, "c": -0.16}, "volume_above_measured_percent": -2.8, "vCPU_hours": 5.1, "longest_run": "Our DFT code, r²SCAN0 relaxation (16 atoms, 162 k-points, 7 steps): 6.3 min on 16 vCPUs (AMD EPYC)"}, {"method": "r²SCANh", "program": "our DFT code", "values": {"volume": 11.15, "a": 2.971, "c": 23.334}, "minus_measured": {"volume": -0.18, "a": -0.02, "c": -0.062}, "volume_above_measured_percent": -1.6, "vCPU_hours": 4.6, "longest_run": "Our DFT code, r²SCANh single point (16 atoms, 162 k-points, spin-polarised): 5.2 min on 16 vCPUs (AMD EPYC)"}]}, "without_a_value": [{"methods": ["AFQMC on the volume, on r²SCAN in our DFT code"], "why": "Our set-up doesn't run it: As it's set up here, AFQMC walks closed shells at one k-point, so it takes only an insulator without moments, and this crystal isn't one."}]}